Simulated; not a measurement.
{"formula": "GaAsO4", "space_group": "P3_121", "property": "cell", "units": {"volume": "Å³ per atom", "a": "Å", "c": "Å"}, "notes": ["The measured volume is a single paper's, mostly at room temperature, and other papers' can differ from it by 1 or 2%.", "A calculated cell leaves out zero-point and thermal expansion, unless its method names them.", "The starting structure is a measured one from the Crystallography Open Database, with 18 atoms in the primitive cell.", "A method without structure_from relaxed the crystal itself. Its time sums all of its runs on this crystal, with any search of magnetic orders. A method with structure_from starts from that ground state, whose runs its time leaves out, and so does one with relaxed_again_from, which then relaxes the crystal by its own method. Runs on elements and free atoms, which many crystals share, are mostly left out too. Machines differ, so like runs' times can differ severalfold. K-points are counted before symmetry."], "measured": [{"quantity": "volume", "value": 13.63, "conditions": "at 293 K", "source": "Revue de Chimie Minerale 20, 338, 1983; COD 1518033"}, {"quantity": "a", "value": 4.993, "conditions": "at 293 K", "source": "Revue de Chimie Minerale 20, 338, 1983; COD 1518033"}, {"quantity": "c", "value": 11.366, "conditions": "at 293 K", "source": "Revue de Chimie Minerale 20, 338, 1983; COD 1518033"}], "calculated": {"the local density approximation": [{"method": "LDA", "program": "our DFT code", "values": {"volume": 13.03, "a": 4.896, "c": 11.299}, "minus_measured": {"volume": -0.6, "a": -0.097, "c": -0.067}, "volume_above_measured_percent": -4.4, "vCPU_hours": 0.071, "longest_run": "Our DFT code, LDA single point with band energies (18 atoms, 50 k-points, bands at 52 k-points): 16 s on 4 vCPUs (AMD EPYC)"}], "GGAs": [{"method": "AM05", "program": "VASP 6.6.1", "values": {"volume": 14.28, "a": 5.076, "c": 11.517}, "minus_measured": {"volume": 0.65, "a": 0.083, "c": 0.151}, "volume_above_measured_percent": 4.7}, {"method": "BLYP", "program": "our DFT code", "values": {"volume": 15.26, "a": 5.198, "c": 11.742}, "minus_measured": {"volume": 1.63, "a": 0.205, "c": 0.376}, "volume_above_measured_percent": 12.0, "vCPU_hours": 0.1, "longest_run": "Our DFT code, BLYP single point with band energies (18 atoms, 50 k-points, bands at 52 k-points): 32 s on 4 vCPUs (Intel Xeon)"}, {"method": "PBE", "program": "our DFT code", "values": {"volume": 14.64, "a": 5.115, "c": 11.631}, "minus_measured": {"volume": 1.01, "a": 0.122, "c": 0.265}, "volume_above_measured_percent": 7.4, "vCPU_hours": 0.071, "longest_run": "Our DFT code, PBE single point with band energies (18 atoms, 50 k-points, bands at 52 k-points): 16 s on 4 vCPUs (AMD EPYC)"}, {"method": "PBEsol", "program": "our DFT code", "values": {"volume": 13.83, "a": 5.006, "c": 11.473}, "minus_measured": {"volume": 0.2, "a": 0.013, "c": 0.107}, "volume_above_measured_percent": 1.5, "vCPU_hours": 0.092, "longest_run": "Our DFT code, PBEsol single point (18 atoms, 243 k-points): 23 s on 4 vCPUs (Intel Xeon)"}, {"method": "revPBE", "program": "our DFT code", "values": {"volume": 15.29, "a": 5.2, "c": 11.755}, "minus_measured": {"volume": 1.66, "a": 0.207, "c": 0.389}, "volume_above_measured_percent": 12.2, "vCPU_hours": 0.071, "longest_run": "Our DFT code, revPBE single point with band energies (18 atoms, 50 k-points, bands at 52 k-points): 19 s on 4 vCPUs (AMD EPYC)"}, {"method": "RPBE", "program": "our DFT code", "values": {"volume": 15.45, "a": 5.218, "c": 11.79}, "minus_measured": {"volume": 1.82, "a": 0.225, "c": 0.424}, "volume_above_measured_percent": 13.3, "vCPU_hours": 0.071, "longest_run": "Our DFT code, RPBE single point with band energies (18 atoms, 50 k-points, bands at 52 k-points): 18 s on 4 vCPUs (AMD EPYC)"}], "GGAs with dispersion forces": [{"method": "BEEF-vdW", "program": "VASP 6.6.1", "values": {"volume": 14.71, "a": 5.118, "c": 11.673}, "minus_measured": {"volume": 1.08, "a": 0.125, "c": 0.307}, "volume_above_measured_percent": 7.9}, {"method": "optB86b-vdW", "program": "VASP 6.6.1", "values": {"volume": 13.67, "a": 4.97, "c": 11.506}, "minus_measured": {"volume": 0.04, "a": -0.023, "c": 0.14}, "volume_above_measured_percent": 0.3}, {"method": "optB88-vdW", "program": "VASP 6.6.1", "values": {"volume": 13.77, "a": 4.983, "c": 11.532}, "minus_measured": {"volume": 0.14, "a": -0.01, "c": 0.166}, "volume_above_measured_percent": 1.0}, {"method": "PBE+D3", "program": "our DFT code", "values": {"volume": 13.89, "a": 5.003, "c": 11.533}, "minus_measured": {"volume": 0.26, "a": 0.01, "c": 0.167}, "volume_above_measured_percent": 1.9, "vCPU_hours": 0.071, "longest_run": "Our DFT code, PBE+D3 single point with band energies (18 atoms, 50 k-points, bands at 52 k-points): 15 s on 4 vCPUs (AMD EPYC)"}, {"method": "rev-vdW-DF2", "program": "VASP 6.6.1", "values": {"volume": 13.8, "a": 4.99, "c": 11.518}, "minus_measured": {"volume": 0.17, "a": -0.003, "c": 0.152}, "volume_above_measured_percent": 1.2}, {"method": "revPBE+D3", "program": "our DFT code", "values": {"volume": 13.77, "a": 4.979, "c": 11.545}, "minus_measured": {"volume": 0.14, "a": -0.014, "c": 0.179}, "volume_above_measured_percent": 1.0, "vCPU_hours": 0.082, "longest_run": "Our DFT code, revPBE+D3 relaxation (18 atoms, 50 k-points, 7 steps): 20 s on 4 vCPUs (Intel Xeon)"}, {"method": "rVV10", "program": "VASP 6.6.1", "values": {"volume": 13.88, "a": 4.992, "c": 11.575}, "minus_measured": {"volume": 0.25, "a": -0.001, "c": 0.209}, "volume_above_measured_percent": 1.8}, {"method": "vdW-DF-cx", "program": "VASP 6.6.1", "values": {"volume": 13.65, "a": 4.97, "c": 11.487}, "minus_measured": {"volume": 0.02, "a": -0.023, "c": 0.121}, "volume_above_measured_percent": 0.1}, {"method": "vdW-DF2", "program": "VASP 6.6.1", "values": {"volume": 14.75, "a": 5.108, "c": 11.751}, "minus_measured": {"volume": 1.12, "a": 0.115, "c": 0.385}, "volume_above_measured_percent": 8.2}, {"method": "vdW-DF3-opt2", "program": "VASP 6.6.1", "values": {"volume": 13.68, "a": 4.973, "c": 11.494}, "minus_measured": {"volume": 0.05, "a": -0.02, "c": 0.128}, "volume_above_measured_percent": 0.3}], "meta-GGAs": [{"method": "LAK", "program": "VASP 6.6.1", "values": {"volume": 13.85, "a": 5.009, "c": 11.473}, "minus_measured": {"volume": 0.22, "a": 0.016, "c": 0.107}, "volume_above_measured_percent": 1.6}, {"method": "MS2", "program": "VASP 6.6.1", "values": {"volume": 13.77, "a": 4.997, "c": 11.46}, "minus_measured": {"volume": 0.14, "a": 0.004, "c": 0.094}, "volume_above_measured_percent": 1.0}, {"method": "revTPSS", "program": "VASP 6.6.1", "values": {"volume": 14.28, "a": 5.063, "c": 11.58}, "minus_measured": {"volume": 0.65, "a": 0.07, "c": 0.214}, "volume_above_measured_percent": 4.7}, {"method": "r²SCAN", "program": "our DFT code", "values": {"volume": 13.75, "a": 4.999, "c": 11.439}, "minus_measured": {"volume": 0.12, "a": 0.006, "c": 0.073}, "volume_above_measured_percent": 0.9, "vCPU_hours": 0.17, "longest_run": "Our DFT code, r²SCAN single point with band energies (18 atoms, 50 k-points, bands at 52 k-points): 47 s on 4 vCPUs (Intel Xeon Platinum 8259CL)"}, {"method": "r²SCAN", "program": "VASP 6.6.1", "values": {"volume": 13.77, "a": 4.999, "c": 11.448}, "minus_measured": {"volume": 0.14, "a": 0.006, "c": 0.082}, "volume_above_measured_percent": 1.0}, {"method": "r²SCAN+D3", "program": "our DFT code", "values": {"volume": 13.44, "a": 4.951, "c": 11.398}, "minus_measured": {"volume": -0.19, "a": -0.042, "c": 0.032}, "volume_above_measured_percent": -1.4, "vCPU_hours": 0.16, "longest_run": "Our DFT code, r²SCAN+D3 single point (18 atoms, 243 k-points): 31 s on 4 vCPUs (Intel Xeon)"}, {"method": "r²SCAN+D4", "program": "our DFT code", "values": {"volume": 13.41, "a": 4.947, "c": 11.394}, "minus_measured": {"volume": -0.22, "a": -0.046, "c": 0.028}, "volume_above_measured_percent": -1.6, "vCPU_hours": 0.099, "longest_run": "Our DFT code, r²SCAN+D4 relaxation (18 atoms, 50 k-points, 7 steps): 15 s on 4 vCPUs (AMD EPYC)"}, {"method": "r²SCAN+rVV10", "program": "our DFT code", "values": {"volume": 13.31, "a": 4.929, "c": 11.384}, "minus_measured": {"volume": -0.32, "a": -0.064, "c": 0.018}, "volume_above_measured_percent": -2.4, "vCPU_hours": 0.18, "longest_run": "Our DFT code, r²SCAN+rVV10 single point (18 atoms, 50 k-points, spin-polarised): 30 s on 4 vCPUs (Intel Xeon)"}, {"method": "SCAN", "program": "VASP 6.6.1", "values": {"volume": 13.61, "a": 4.974, "c": 11.429}, "minus_measured": {"volume": -0.02, "a": -0.019, "c": 0.063}, "volume_above_measured_percent": -0.2}], "hybrid functionals": [{"method": "B3LYP", "program": "our DFT code", "values": {"volume": 14.81, "a": 5.153, "c": 11.594}, "minus_measured": {"volume": 1.18, "a": 0.16, "c": 0.228}, "volume_above_measured_percent": 8.7, "vCPU_hours": 0.53, "longest_run": "Our DFT code, B3LYP relaxation (18 atoms, 36 k-points, 6 steps): 59 s on 16 vCPUs (Intel Xeon)"}, {"method": "HSE06", "program": "our DFT code", "values": {"volume": 14.32, "a": 5.088, "c": 11.495}, "minus_measured": {"volume": 0.69, "a": 0.095, "c": 0.129}, "volume_above_measured_percent": 5.0, "vCPU_hours": 0.65, "longest_run": "Our DFT code, HSE06 single point with band energies (18 atoms, 36 k-points, bands at 1 k-point): 58 s on 16 vCPUs (AMD EPYC)"}, {"method": "HSE06+D3", "program": "our DFT code", "values": {"volume": 13.54, "a": 4.97, "c": 11.389}, "minus_measured": {"volume": -0.09, "a": -0.023, "c": 0.023}, "volume_above_measured_percent": -0.7, "vCPU_hours": 0.42, "longest_run": "Our DFT code, HSE06+D3 relaxation (18 atoms, 36 k-points, 6 steps): 35 s on 16 vCPUs (AMD EPYC)"}, {"method": "HSEsol", "program": "our DFT code", "values": {"volume": 13.76, "a": 5.012, "c": 11.381}, "minus_measured": {"volume": 0.13, "a": 0.019, "c": 0.015}, "volume_above_measured_percent": 0.9, "vCPU_hours": 1.2, "longest_run": "Our DFT code, HSEsol relaxation (18 atoms, 36 k-points, 6 steps): 3.1 min on 16 vCPUs (AMD EPYC)"}, {"method": "PBE0", "program": "our DFT code", "values": {"volume": 14.29, "a": 5.085, "c": 11.491}, "minus_measured": {"volume": 0.66, "a": 0.092, "c": 0.125}, "volume_above_measured_percent": 4.8, "vCPU_hours": 0.53, "longest_run": "Our DFT code, r²SCAN single point (18 atoms, 243 k-points): 46 s on 4 vCPUs (Intel Xeon Platinum 8259CL)"}, {"method": "r²SCAN0", "program": "our DFT code", "values": {"volume": 13.72, "a": 5.007, "c": 11.376}, "minus_measured": {"volume": 0.09, "a": 0.014, "c": 0.01}, "volume_above_measured_percent": 0.7, "vCPU_hours": 0.55, "longest_run": "Our DFT code, r²SCAN single point (18 atoms, 243 k-points): 46 s on 4 vCPUs (Intel Xeon Platinum 8259CL)"}, {"method": "r²SCANh", "program": "our DFT code", "values": {"volume": 13.73, "a": 5.002, "c": 11.403}, "minus_measured": {"volume": 0.1, "a": 0.009, "c": 0.037}, "volume_above_measured_percent": 0.7, "vCPU_hours": 0.44, "longest_run": "Our DFT code, r²SCAN single point (18 atoms, 243 k-points): 46 s on 4 vCPUs (Intel Xeon Platinum 8259CL)"}]}, "without_a_value": [{"methods": ["OFR2 in VASP"], "why": "Our set-up doesn't run it."}]}